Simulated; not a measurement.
{"formula": "CaAl4O7", "space_group": "C2/c", "property": "formation and cohesive energy", "units": {"formation energy": "eV per atom", "cohesive energy": "eV per atom"}, "notes": ["A measured enthalpy of formation is usually for about 298 K, and from the elements in their standard states. It includes zero-point motion and the heat that the compound and its elements take up from 0 K, which a calculated formation energy leaves out.", "The measured volume is a single paper's, mostly at room temperature, and other papers' can differ from it by 1 or 2%.", "The starting structure is a measured one from the Crystallography Open Database, with 24 atoms in the primitive cell.", "A method without structure_from relaxed the crystal itself. Its time sums all of its runs on this crystal, with any search of magnetic orders. A method with structure_from starts from that ground state, whose runs its time leaves out, and so does one with relaxed_again_from, which then relaxes the crystal by its own method. Runs on elements and free atoms, which many crystals share, are mostly left out too. Machines differ, so like runs' times can differ severalfold. K-points are counted before symmetry."], "measured": [{"quantity": "enthalpy of formation", "value": -3.461, "conditions": "at 298 K, by solution calorimetry, taken here to be of the form with space group C2/c", "source": "Geiger et al., Geochimica et Cosmochimica Acta, 1988"}, {"quantity": "cohesive energy", "value": 6.26, "conditions": "as an enthalpy, which we made from the first enthalpy of formation above and the elements' measured enthalpies of atomisation at 298 K", "source": "for the elements, Cox et al., CODATA Key Values for Thermodynamics, 1989", "remark": "Vibrations, and the free atoms' spin–orbit coupling, usually put such a value below the cohesive energy that is calculated without them, most of all with light or with heavy elements."}], "calculated": {"learned potentials": [{"method": "MACE-MPA-0 (a learned potential that was trained on PBE), at its own relaxed structure and not DFT's", "program": "UPET 0.3.1; MACE 0.3.16; ASE 3.30", "values": {"formation energy": -3.008}, "minus_measured": {"formation energy": 0.453}, "vCPU_hours": 1.3, "longest_run": "The learned potentials MACE-MPA-0, PET-MAD, PET-OMat and PET-OMATPES, relaxation in each (84 atoms): 1.8 min on 4 vCPUs (Intel Xeon)", "time_is_shared_with": ["PET-MAD", "PET-OMATPES", "PET-OMat"]}, {"method": "PET-MAD (a learned potential that was trained on r²SCAN), at its own relaxed structure and not DFT's", "program": "UPET 0.3.1; MACE 0.3.16; ASE 3.30", "values": {"formation energy": -3.316}, "minus_measured": {"formation energy": 0.145}, "vCPU_hours": 1.3, "longest_run": "The learned potentials MACE-MPA-0, PET-MAD, PET-OMat and PET-OMATPES, relaxation in each (84 atoms): 1.8 min on 4 vCPUs (Intel Xeon)", "time_is_shared_with": ["PET-OMATPES", "PET-OMat", "MACE-MPA-0"]}, {"method": "PET-OMat (a learned potential that was trained on PBE), at its own relaxed structure and not DFT's", "program": "UPET 0.3.1; MACE 0.3.16; ASE 3.30", "values": {"formation energy": -3.057}, "minus_measured": {"formation energy": 0.404}, "vCPU_hours": 1.3, "longest_run": "The learned potentials MACE-MPA-0, PET-MAD, PET-OMat and PET-OMATPES, relaxation in each (84 atoms): 1.8 min on 4 vCPUs (Intel Xeon)", "time_is_shared_with": ["PET-MAD", "PET-OMATPES", "MACE-MPA-0"]}, {"method": "PET-OMATPES (a learned potential that was trained on r²SCAN), at its own relaxed structure and not DFT's", "program": "UPET 0.3.1; MACE 0.3.16; ASE 3.30", "values": {"formation energy": -3.323}, "minus_measured": {"formation energy": 0.138}, "vCPU_hours": 1.3, "longest_run": "The learned potentials MACE-MPA-0, PET-MAD, PET-OMat and PET-OMATPES, relaxation in each (84 atoms): 1.8 min on 4 vCPUs (Intel Xeon)", "time_is_shared_with": ["PET-MAD", "PET-OMat", "MACE-MPA-0"]}], "the local density approximation": [{"method": "LDA", "program": "our DFT code", "notes": ["Its PAW files were made for PBE, and in tests two programs' LDA formation energies typically differed by 0.01 eV per atom, and by 0.02 in oxides."], "values": {"formation energy": -3.366}, "minus_measured": {"formation energy": 0.095}, "volume_above_measured_percent": -3.0, "vCPU_hours": 0.074, "longest_run": "Our DFT code, LDA single point (24 atoms, 135 k-points): 12 s on 4 vCPUs (AMD EPYC)"}], "GGAs": [{"method": "BLYP", "program": "our DFT code", "values": {"formation energy": -3.306}, "minus_measured": {"formation energy": 0.155}, "volume_above_measured_percent": 4.7, "vCPU_hours": 0.12, "longest_run": "Our DFT code, BLYP single point (24 atoms, 36 k-points, spin-polarised): 14 s on 4 vCPUs (AMD EPYC)"}, {"method": "PBE", "program": "VASP 6.6.1", "values": {"formation energy": -3.036}, "minus_measured": {"formation energy": 0.425}, "volume_above_measured_percent": 2.8}, {"method": "PBE", "program": "our DFT code", "values": {"formation energy": -3.03}, "minus_measured": {"formation energy": 0.431}, "volume_above_measured_percent": 2.9, "vCPU_hours": 0.12, "longest_run": "Our DFT code, PBE single point (24 atoms, 36 k-points, spin-polarised): 9 s on 4 vCPUs (AMD EPYC)"}, {"method": "PBEsol", "program": "our DFT code", "values": {"formation energy": -3.075}, "minus_measured": {"formation energy": 0.386}, "volume_above_measured_percent": 0.2, "vCPU_hours": 0.097, "longest_run": "Our DFT code, PBEsol single point (24 atoms, 36 k-points, spin-polarised): 14 s on 4 vCPUs (AMD EPYC)"}, {"method": "PBEsol", "program": "VASP 6.6.1", "values": {"formation energy": -3.087}, "minus_measured": {"formation energy": 0.374}, "volume_above_measured_percent": 0.3}, {"method": "revPBE", "program": "our DFT code", "values": {"formation energy": -2.888}, "minus_measured": {"formation energy": 0.573}, "volume_above_measured_percent": 5.1, "vCPU_hours": 0.11, "longest_run": "Our DFT code, revPBE single point (24 atoms, 36 k-points, spin-polarised): 13 s on 4 vCPUs (AMD EPYC)"}, {"method": "RPBE", "program": "our DFT code", "values": {"formation energy": -2.877}, "minus_measured": {"formation energy": 0.584}, "volume_above_measured_percent": 5.8, "vCPU_hours": 0.11, "longest_run": "Our DFT code, RPBE single point (24 atoms, 36 k-points, spin-polarised): 13 s on 4 vCPUs (AMD EPYC)"}], "GGAs with dispersion forces": [{"method": "BEEF-vdW", "program": "VASP 6.6.1", "values": {"formation energy": -3.103}, "minus_measured": {"formation energy": 0.358}, "volume_above_measured_percent": 3.6}, {"method": "optB86b-vdW", "program": "VASP 6.6.1", "values": {"formation energy": -3.218}, "minus_measured": {"formation energy": 0.243}, "volume_above_measured_percent": 1.1}, {"method": "optB88-vdW", "program": "VASP 6.6.1", "values": {"formation energy": -3.352}, "minus_measured": {"formation energy": 0.109}, "volume_above_measured_percent": 1.4}, {"method": "PBE+D3", "program": "our DFT code", "values": {"formation energy": -3.071}, "minus_measured": {"formation energy": 0.39}, "volume_above_measured_percent": 0.8, "vCPU_hours": 0.099, "longest_run": "Our DFT code, PBE+D3 single point (24 atoms, 36 k-points, spin-polarised): 9 s on 4 vCPUs (AMD EPYC)"}, {"method": "rev-vdW-DF2", "program": "VASP 6.6.1", "values": {"formation energy": -3.219}, "minus_measured": {"formation energy": 0.242}, "volume_above_measured_percent": 1.3}, {"method": "revPBE+D3", "program": "our DFT code", "values": {"formation energy": -2.969}, "minus_measured": {"formation energy": 0.492}, "volume_above_measured_percent": 0.9, "vCPU_hours": 0.1, "longest_run": "Our DFT code, revPBE+D3 single point (24 atoms, 36 k-points, spin-polarised): 14 s on 4 vCPUs (AMD EPYC)"}, {"method": "rVV10", "program": "VASP 6.6.1", "values": {"formation energy": -3.245}, "minus_measured": {"formation energy": 0.216}, "volume_above_measured_percent": 2.7}, {"method": "vdW-DF-cx", "program": "VASP 6.6.1", "values": {"formation energy": -3.144}, "minus_measured": {"formation energy": 0.317}, "volume_above_measured_percent": 0.8}, {"method": "vdW-DF2", "program": "VASP 6.6.1", "values": {"formation energy": -3.477}, "minus_measured": {"formation energy": -0.016}, "volume_above_measured_percent": 5.3}, {"method": "vdW-DF3-opt2", "program": "VASP 6.6.1", "values": {"formation energy": -3.248}, "minus_measured": {"formation energy": 0.213}, "volume_above_measured_percent": 0.9}, {"method": "BEEF-vdW, with its ensemble's spread", "program": "VASP 6.6.1", "relaxed_again_from": "r²SCAN", "uncertainty_of_the_calculation": {"formation energy": 0.37}, "values": {"formation energy": -3.103}, "minus_measured": {"formation energy": 0.358}}], "meta-GGAs": [{"method": "LAK", "program": "VASP 6.6.1", "values": {"formation energy": -3.326}, "minus_measured": {"formation energy": 0.135}, "volume_above_measured_percent": 0.9}, {"method": "MS2", "program": "VASP 6.6.1", "values": {"formation energy": -3.148}, "minus_measured": {"formation energy": 0.313}, "volume_above_measured_percent": -0.1}, {"method": "revTPSS", "program": "VASP 6.6.1", "notes": ["In our tests this functional took one or more elements, which it isn't run on, to energies that seem too low by over 0.1 eV per atom. A compound could do the same."], "values": {"formation energy": -3.067}, "minus_measured": {"formation energy": 0.394}, "volume_above_measured_percent": 1.3}, {"method": "r²SCAN", "program": "our DFT code", "values": {"formation energy": -3.316, "cohesive energy": 6.34}, "minus_measured": {"formation energy": 0.145, "cohesive energy": 0.08}, "volume_above_measured_percent": 0.0, "vCPU_hours": 0.13, "longest_run": "Our DFT code, r²SCAN single point (24 atoms, 36 k-points, spin-polarised): 15 s on 4 vCPUs (AMD EPYC)"}, {"method": "r²SCAN", "program": "VASP 6.6.1", "values": {"formation energy": -3.332, "cohesive energy": 6.34}, "minus_measured": {"formation energy": 0.129, "cohesive energy": 0.08}, "volume_above_measured_percent": -0.1}, {"method": "r²SCAN", "program": "ABINIT 10.8.3", "notes": ["With this program's PAW files, the formation energies of some oxides, nitrides and fluorides lay 0.04 to 0.07 eV per atom from another program's in tests."], "values": {"formation energy": -3.304}, "minus_measured": {"formation energy": 0.157}, "volume_above_measured_percent": 0.0}, {"method": "r²SCAN+D3", "program": "our DFT code", "values": {"formation energy": -3.337}, "minus_measured": {"formation energy": 0.124}, "volume_above_measured_percent": -0.9, "vCPU_hours": 0.11, "longest_run": "Our DFT code, r²SCAN+D3 single point (24 atoms, 36 k-points, spin-polarised): 15 s on 4 vCPUs (AMD EPYC)"}, {"method": "r²SCAN+D4", "program": "our DFT code", "values": {"formation energy": -3.345}, "minus_measured": {"formation energy": 0.116}, "volume_above_measured_percent": -0.8, "vCPU_hours": 0.12, "longest_run": "Our DFT code, r²SCAN+D4 single point (24 atoms, 36 k-points, spin-polarised): 16 s on 4 vCPUs (AMD EPYC)"}, {"method": "r²SCAN+rVV10", "program": "our DFT code", "values": {"formation energy": -3.348, "cohesive energy": 6.44}, "minus_measured": {"formation energy": 0.113, "cohesive energy": 0.18}, "volume_above_measured_percent": -0.7, "vCPU_hours": 0.14, "longest_run": "Our DFT code, r²SCAN+rVV10 single point (24 atoms, 36 k-points, spin-polarised): 9 s on 16 vCPUs (AMD EPYC)"}, {"method": "SCAN", "program": "VASP 6.6.1", "values": {"formation energy": -3.363}, "minus_measured": {"formation energy": 0.098}, "volume_above_measured_percent": -0.6}], "hybrid functionals": [{"method": "B3LYP", "program": "our DFT code", "values": {"formation energy": -3.463}, "minus_measured": {"formation energy": -0.002}, "volume_above_measured_percent": 1.8, "vCPU_hours": 0.32, "longest_run": "Our DFT code, B3LYP relaxation (24 atoms, 12 k-points, 5 steps): 21 s on 16 vCPUs (AMD EPYC)"}, {"method": "HSE06", "program": "our DFT code", "values": {"formation energy": -3.171}, "minus_measured": {"formation energy": 0.29}, "volume_above_measured_percent": 0.1, "vCPU_hours": 0.29, "longest_run": "Our DFT code, HSE06 relaxation (24 atoms, 12 k-points, 3 steps): 21 s on 16 vCPUs (AMD EPYC)"}, {"method": "HSE06", "program": "VASP 6.6.1", "values": {"formation energy": -3.168}, "minus_measured": {"formation energy": 0.293}, "volume_above_measured_percent": 0.2}, {"method": "HSE06+D3", "program": "our DFT code", "values": {"formation energy": -3.203}, "minus_measured": {"formation energy": 0.258}, "volume_above_measured_percent": -2.1, "vCPU_hours": 0.29, "longest_run": "Our DFT code, HSE06+D3 relaxation (24 atoms, 12 k-points, 5 steps): 16 s on 16 vCPUs (AMD EPYC)"}, {"method": "HSEsol", "program": "our DFT code", "values": {"formation energy": -3.233}, "minus_measured": {"formation energy": 0.228}, "volume_above_measured_percent": -1.7, "vCPU_hours": 0.81, "longest_run": "Our DFT code, HSEsol relaxation (24 atoms, 12 k-points, 8 steps): 1.9 min on 16 vCPUs (AMD EPYC)"}, {"method": "PBE0", "program": "our DFT code", "values": {"formation energy": -3.188}, "minus_measured": {"formation energy": 0.273}, "volume_above_measured_percent": 0.1, "vCPU_hours": 0.3, "longest_run": "Our DFT code, PBE0 relaxation (24 atoms, 12 k-points, 5 steps): 18 s on 16 vCPUs (AMD EPYC)"}, {"method": "r²SCAN0", "program": "our DFT code", "values": {"formation energy": -3.38}, "minus_measured": {"formation energy": 0.081}, "volume_above_measured_percent": -1.4, "vCPU_hours": 0.32, "longest_run": "Our DFT code, r²SCAN0 relaxation (24 atoms, 12 k-points, 6 steps): 25 s on 16 vCPUs (AMD EPYC)"}, {"method": "r²SCANh", "program": "our DFT code", "values": {"formation energy": -3.343}, "minus_measured": {"formation energy": 0.118}, "volume_above_measured_percent": -0.6, "vCPU_hours": 0.3, "longest_run": "Our DFT code, r²SCANh relaxation (24 atoms, 12 k-points, 5 steps): 23 s on 16 vCPUs (AMD EPYC)"}], "the RPA": [{"method": "RPA", "program": "VASP 6.6.1", "structure_from": "r²SCAN", "uncertainty_of_the_calculation": {"formation energy": 0.03, "cohesive energy": 0.05}, "notes": ["The RPA's orbitals, r²SCAN's and not PBEsol's, were chosen here partly because they matched measured energies and volumes slightly better, in tests that may have included this crystal."], "values": {"formation energy": -3.39, "cohesive energy": 6.03}, "minus_measured": {"formation energy": 0.07, "cohesive energy": -0.23}}], "quantum Monte Carlo and coupled clusters": [{"method": "diffusion Monte Carlo", "program": "QMCPACK 4.4.0; Quantum ESPRESSO 7.5", "structure_from": "r²SCAN", "uncertainty_of_the_calculation": {"cohesive energy": 0.08}, "values": {"cohesive energy": 6.34}, "minus_measured": {"cohesive energy": 0.08}, "notes_on_the_results": {"notes": ["The walks' statistics alone give an error of 0.021. In our tests this set-up bound four binary compounds of Mg or Al too weakly, by 0.05 to 0.12 eV per atom, so the cohesive energy of CaAl₄O₇ may be too low by about that much."]}}]}, "without_a_value": [{"methods": ["AM05 in VASP"], "why": "It ran, and gave no value of this that we count. Its report says: Elemental O couldn't be calculated in AM05, so there is no formation energy."}, {"methods": ["r²SCAN-L in VASP"], "why": "Our set-up doesn't run it."}, {"methods": ["OFR2 in VASP"], "why": "Our set-up doesn't run it."}, {"methods": ["AFQMC on cohesion, on r²SCAN in our DFT code"], "why": "Our set-up doesn't run it: Its cell has over 96 electrons to be walked, which is too many for the memory that a run is given here, in the larger basis that a cohesive energy needs."}]}